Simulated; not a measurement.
{"formula": "Yb", "space_group": "Fm-3m", "property": "sound and Debye temperature", "units": {"longitudinal speed of sound": "km/s", "transverse speed of sound": "km/s"}, "notes": ["The starting structure is a measured one from the Crystallography Open Database, with 1 atom in the primitive cell.", "A method without structure_from relaxed the crystal itself. Its time sums all of its runs on this crystal, with any search of magnetic orders. A method with structure_from starts from that ground state, whose runs its time leaves out, and so does one with relaxed_again_from, which then relaxes the crystal by its own method. Runs on elements and free atoms, which many crystals share, are mostly left out too. Machines differ, so like runs' times can differ severalfold. K-points are counted before symmetry."], "measured": [{"quantity": "longitudinal speed of sound", "value": 1.94, "source": "quoted by Marsh, LASL Shock Hugoniot Data, 1980"}, {"quantity": "transverse speed of sound", "value": 1.12, "source": "quoted by Marsh, LASL Shock Hugoniot Data, 1980"}], "calculated": {"the local density approximation": [{"method": "LDA, from the elastic constants", "program": "our DFT code", "structure_from": "LDA", "calculation": "Christoffel's equation for sound", "values": {"longitudinal speed of sound": 1.93, "transverse speed of sound": 0.979}, "minus_measured": {"longitudinal speed of sound": -0.01, "transverse speed of sound": -0.141}, "vCPU_hours": 0.038, "longest_run": "Our DFT code, LDA relaxation in a fixed cell for the elastic constants (1 atom, 24×24×24 k-mesh, 1 step): 18 s on 4 vCPUs (AMD EPYC)"}], "GGAs": [{"method": "AM05, from the elastic constants", "program": "VASP 6.6.1", "structure_from": "AM05", "calculation": "Christoffel's equation for sound", "values": {"longitudinal speed of sound": 2.08, "transverse speed of sound": 1.2}, "minus_measured": {"longitudinal speed of sound": 0.14, "transverse speed of sound": 0.08}}, {"method": "BLYP, from the elastic constants", "program": "our DFT code", "structure_from": "BLYP", "calculation": "Christoffel's equation for sound", "values": {"longitudinal speed of sound": 2.07, "transverse speed of sound": 1.23}, "minus_measured": {"longitudinal speed of sound": 0.13, "transverse speed of sound": 0.11}, "vCPU_hours": 0.047, "longest_run": "Our DFT code, BLYP relaxation in a fixed cell for the elastic constants (1 atom, 22×22×22 k-mesh, 1 step): 21 s on 4 vCPUs (AMD EPYC)"}, {"method": "PBE, from the elastic constants", "program": "our DFT code", "structure_from": "PBE", "calculation": "Christoffel's equation for sound", "values": {"longitudinal speed of sound": 2.15, "transverse speed of sound": 1.27}, "minus_measured": {"longitudinal speed of sound": 0.21, "transverse speed of sound": 0.15}, "vCPU_hours": 0.05, "longest_run": "Our DFT code, PBE relaxation in a fixed cell for the elastic constants (1 atom, 22×22×22 k-mesh, 1 step): 24 s on 4 vCPUs (AMD EPYC)"}, {"method": "PBEsol, from the elastic constants", "program": "our DFT code", "structure_from": "PBEsol", "calculation": "Christoffel's equation for sound", "values": {"longitudinal speed of sound": 2.04, "transverse speed of sound": 1.14}, "minus_measured": {"longitudinal speed of sound": 0.1, "transverse speed of sound": 0.02}, "vCPU_hours": 0.036, "longest_run": "Our DFT code, PBEsol relaxation in a fixed cell for the elastic constants (1 atom, 23×23×23 k-mesh, 1 step): 17 s on 4 vCPUs (AMD EPYC)"}, {"method": "revPBE, from the elastic constants", "program": "our DFT code", "structure_from": "revPBE", "calculation": "Christoffel's equation for sound", "values": {"longitudinal speed of sound": 2.1, "transverse speed of sound": 1.26}, "minus_measured": {"longitudinal speed of sound": 0.16, "transverse speed of sound": 0.14}, "vCPU_hours": 0.043, "longest_run": "Our DFT code, revPBE relaxation in a fixed cell for the elastic constants (1 atom, 22×22×22 k-mesh, 1 step): 21 s on 4 vCPUs (AMD EPYC)"}, {"method": "RPBE, from the elastic constants", "program": "our DFT code", "structure_from": "RPBE", "calculation": "Christoffel's equation for sound", "values": {"longitudinal speed of sound": 2.08, "transverse speed of sound": 1.25}, "minus_measured": {"longitudinal speed of sound": 0.14, "transverse speed of sound": 0.13}, "vCPU_hours": 0.041, "longest_run": "Our DFT code, RPBE relaxation in a fixed cell for the elastic constants (1 atom, 22×22×22 k-mesh, 1 step): 19 s on 4 vCPUs (AMD EPYC)"}], "GGAs with dispersion forces": [{"method": "BEEF-vdW, from the elastic constants", "program": "VASP 6.6.1", "structure_from": "BEEF-vdW", "calculation": "Christoffel's equation for sound", "values": {"longitudinal speed of sound": 2.11, "transverse speed of sound": 1.27}, "minus_measured": {"longitudinal speed of sound": 0.17, "transverse speed of sound": 0.15}}, {"method": "optB86b-vdW, from the elastic constants", "program": "VASP 6.6.1", "structure_from": "optB86b-vdW", "calculation": "Christoffel's equation for sound", "values": {"longitudinal speed of sound": 2.03, "transverse speed of sound": 1.15}, "minus_measured": {"longitudinal speed of sound": 0.09, "transverse speed of sound": 0.03}}, {"method": "optB88-vdW, from the elastic constants", "program": "VASP 6.6.1", "structure_from": "optB88-vdW", "calculation": "Christoffel's equation for sound", "values": {"longitudinal speed of sound": 2.04, "transverse speed of sound": 1.13}, "minus_measured": {"longitudinal speed of sound": 0.1, "transverse speed of sound": 0.01}}, {"method": "PBE+D3, from the elastic constants", "program": "our DFT code", "structure_from": "PBE+D3", "calculation": "Christoffel's equation for sound", "values": {"longitudinal speed of sound": 2.1, "transverse speed of sound": 1.2}, "minus_measured": {"longitudinal speed of sound": 0.16, "transverse speed of sound": 0.08}, "vCPU_hours": 0.044, "longest_run": "Our DFT code, PBE+D3 relaxation in a fixed cell for the elastic constants (1 atom, 23×23×23 k-mesh, 1 step): 22 s on 4 vCPUs (AMD EPYC)"}, {"method": "rev-vdW-DF2, from the elastic constants", "program": "VASP 6.6.1", "structure_from": "rev-vdW-DF2", "calculation": "Christoffel's equation for sound", "values": {"longitudinal speed of sound": 2.03, "transverse speed of sound": 1.14}, "minus_measured": {"longitudinal speed of sound": 0.09, "transverse speed of sound": 0.02}}, {"method": "revPBE+D3, from the elastic constants", "program": "our DFT code", "structure_from": "revPBE+D3", "calculation": "Christoffel's equation for sound", "values": {"longitudinal speed of sound": 2.11, "transverse speed of sound": 1.23}, "minus_measured": {"longitudinal speed of sound": 0.17, "transverse speed of sound": 0.11}, "vCPU_hours": 0.04, "longest_run": "Our DFT code, revPBE+D3 relaxation in a fixed cell for the elastic constants (1 atom, 23×23×23 k-mesh, 1 step): 18 s on 4 vCPUs (AMD EPYC)"}, {"method": "rVV10, from the elastic constants", "program": "VASP 6.6.1", "structure_from": "rVV10", "calculation": "Christoffel's equation for sound", "values": {"longitudinal speed of sound": 2.13, "transverse speed of sound": 1.15}, "minus_measured": {"longitudinal speed of sound": 0.19, "transverse speed of sound": 0.03}}, {"method": "vdW-DF-cx, from the elastic constants", "program": "VASP 6.6.1", "structure_from": "vdW-DF-cx", "calculation": "Christoffel's equation for sound", "values": {"longitudinal speed of sound": 2.79, "transverse speed of sound": 1.11}, "minus_measured": {"longitudinal speed of sound": 0.85, "transverse speed of sound": -0.01}}, {"method": "vdW-DF2, from the elastic constants", "program": "VASP 6.6.1", "structure_from": "vdW-DF2", "calculation": "Christoffel's equation for sound", "values": {"longitudinal speed of sound": 2.16, "transverse speed of sound": 1.23}, "minus_measured": {"longitudinal speed of sound": 0.22, "transverse speed of sound": 0.11}}, {"method": "vdW-DF3-opt2, from the elastic constants", "program": "VASP 6.6.1", "structure_from": "vdW-DF3-opt2", "calculation": "Christoffel's equation for sound", "values": {"longitudinal speed of sound": 2.03, "transverse speed of sound": 1.12}, "minus_measured": {"longitudinal speed of sound": 0.09, "transverse speed of sound": 0.0}}], "meta-GGAs": [{"method": "LAK, from the elastic constants", "program": "VASP 6.6.1", "structure_from": "LAK", "calculation": "Christoffel's equation for sound", "values": {"longitudinal speed of sound": 2.15, "transverse speed of sound": 1.14}, "minus_measured": {"longitudinal speed of sound": 0.21, "transverse speed of sound": 0.02}}, {"method": "MS2, from the elastic constants", "program": "VASP 6.6.1", "structure_from": "MS2", "calculation": "Christoffel's equation for sound", "values": {"longitudinal speed of sound": 2.06, "transverse speed of sound": 1.11}, "minus_measured": {"longitudinal speed of sound": 0.12, "transverse speed of sound": -0.01}}, {"method": "OFR2, from the elastic constants", "program": "VASP 6.6.1", "structure_from": "OFR2", "calculation": "Christoffel's equation for sound", "values": {"longitudinal speed of sound": 2.14, "transverse speed of sound": 1.22}, "minus_measured": {"longitudinal speed of sound": 0.2, "transverse speed of sound": 0.1}}, {"method": "revTPSS, from the elastic constants", "program": "VASP 6.6.1", "structure_from": "revTPSS", "calculation": "Christoffel's equation for sound", "values": {"longitudinal speed of sound": 2.06, "transverse speed of sound": 1.15}, "minus_measured": {"longitudinal speed of sound": 0.12, "transverse speed of sound": 0.03}}, {"method": "r²SCAN+D3, from the elastic constants", "program": "our DFT code", "structure_from": "r²SCAN+D3", "calculation": "Christoffel's equation for sound", "values": {"longitudinal speed of sound": 2.1, "transverse speed of sound": 1.16}, "minus_measured": {"longitudinal speed of sound": 0.16, "transverse speed of sound": 0.04}, "vCPU_hours": 0.11, "longest_run": "Our DFT code, r²SCAN+D3 relaxation in a fixed cell for the elastic constants (1 atom, 23×23×23 k-mesh, 1 step): 15 s on 16 vCPUs (AMD EPYC)"}, {"method": "r²SCAN+D4, from the elastic constants", "program": "our DFT code", "structure_from": "r²SCAN+D4", "calculation": "Christoffel's equation for sound", "values": {"longitudinal speed of sound": 2.11, "transverse speed of sound": 1.18}, "minus_measured": {"longitudinal speed of sound": 0.17, "transverse speed of sound": 0.06}, "vCPU_hours": 0.11, "longest_run": "Our DFT code, r²SCAN+D4 relaxation in a fixed cell for the elastic constants (1 atom, 22×22×22 k-mesh, 1 step): 14 s on 16 vCPUs (AMD EPYC)"}, {"method": "r²SCAN+rVV10, from the elastic constants", "program": "our DFT code", "structure_from": "r²SCAN+rVV10", "calculation": "Christoffel's equation for sound", "values": {"longitudinal speed of sound": 2.11, "transverse speed of sound": 1.17}, "minus_measured": {"longitudinal speed of sound": 0.17, "transverse speed of sound": 0.05}, "vCPU_hours": 0.13, "longest_run": "Our DFT code, r²SCAN+rVV10 relaxation in a fixed cell for the elastic constants (1 atom, 22×22×22 k-mesh, 1 step): 15 s on 16 vCPUs (AMD EPYC)"}, {"method": "r²SCAN, from the elastic constants", "program": "our DFT code", "structure_from": "r²SCAN", "calculation": "Christoffel's equation for sound", "values": {"longitudinal speed of sound": 2.1, "transverse speed of sound": 1.18}, "minus_measured": {"longitudinal speed of sound": 0.16, "transverse speed of sound": 0.06}, "vCPU_hours": 0.084, "longest_run": "Our DFT code, r²SCAN relaxation in a fixed cell for the elastic constants (1 atom, 22×22×22 k-mesh, 1 step): 10 s on 16 vCPUs (AMD EPYC)"}, {"method": "r²SCAN, from the elastic constants", "program": "VASP 6.6.1", "structure_from": "r²SCAN", "calculation": "Christoffel's equation for sound", "values": {"longitudinal speed of sound": 2.11, "transverse speed of sound": 1.18}, "minus_measured": {"longitudinal speed of sound": 0.17, "transverse speed of sound": 0.06}}]}, "without_a_value": [{"methods": ["Christoffel's equation for sound, on SCAN in VASP"], "why": "Our set-up doesn't run it: It has no ground state to start from. The electrons did not reach self-consistency."}]}